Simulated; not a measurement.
{"formula": "Ni2SiO4", "space_group": "Fd-3m", "property": "sound and Debye temperature", "units": {"Debye temperature": "K"}, "notes": ["The starting structure is a measured one from the Crystallography Open Database, with 14 atoms in the primitive cell.", "Each ground state has the lowest of a few collinear magnetic orders, which needn't be the real crystal's.", "A method without structure_from relaxed the crystal itself. Its time sums all of its runs on this crystal, with any search of magnetic orders. A method with structure_from starts from that ground state, whose runs its time leaves out, and so does one with relaxed_again_from, which then relaxes the crystal by its own method. Runs on elements and free atoms, which many crystals share, are mostly left out too. Machines differ, so like runs' times can differ severalfold. K-points are counted before symmetry."], "measured": [{"quantity": "Debye temperature", "value": 708, "conditions": "from the elastic constants, on a single crystal", "source": "assessed by Robie, USGS Open-File Report 88-663, 1988"}], "calculated": {"hybrid functionals": [{"method": "B3LYP, from the polycrystal's moduli", "program": "dft", "structure_from": "B3LYP", "calculation": "small strains in a hybrid", "magnetic_order_of_its_ground_state": "antiferromagnetic", "caution": "Some of these results are doubtful; see the notes after them.", "values": {"Debye temperature": 703}, "minus_measured": {"Debye temperature": -5}, "vCPU_hours": 2.8, "longest_run": "B3LYP relaxation in a fixed cell for the elastic constants (28 atoms, 32 k-points, spin-polarised, 6 steps): 3.6 min on 16 vCPUs (Intel Xeon)", "notes_on_the_results": {"notes": ["The DFT code strained the relaxed crystal in B3LYP. Its stresses aren't corrected for its coarse k-mesh, since r²SCAN may not hold this insulator's state."]}}, {"method": "HSE06+D3, from the polycrystal's moduli", "program": "dft", "structure_from": "HSE06+D3", "calculation": "small strains in HSE06", "magnetic_order_of_its_ground_state": "antiferromagnetic", "notes": ["The DFT code strained the relaxed crystal in HSE06+D3. Its stresses aren't corrected for its coarse k-mesh, since r²SCAN may not hold this insulator's state."], "caution": "Some of these results are doubtful; see the notes after them.", "values": {"Debye temperature": 721}, "minus_measured": {"Debye temperature": 13}, "vCPU_hours": 3.1, "longest_run": "HSE06+D3 relaxation in a fixed cell for the elastic constants (28 atoms, 32 k-points, spin-polarised, 5 steps): 4.8 min on 16 vCPUs (Intel Xeon)", "notes_on_the_results": {"notes": ["D3's coefficients change steeply with this crystal's size, which may have given it a false cell, energy, modulus or magnetic order."]}}, {"method": "HSE06, from the polycrystal's moduli", "program": "dft", "structure_from": "HSE06", "calculation": "small strains in HSE06", "magnetic_order_of_its_ground_state": "antiferromagnetic", "notes": ["The DFT code strained the relaxed crystal in HSE06. Its stresses aren't corrected for its coarse k-mesh, since r²SCAN may not hold this insulator's state."], "values": {"Debye temperature": 715}, "minus_measured": {"Debye temperature": 7}, "vCPU_hours": 3.4, "longest_run": "HSE06 relaxation in a fixed cell for the elastic constants (28 atoms, 32 k-points, spin-polarised, 4 steps): 4.5 min on 16 vCPUs (Intel Xeon)"}, {"method": "HSEsol, from the polycrystal's moduli", "program": "dft", "structure_from": "HSEsol", "calculation": "small strains in a hybrid", "magnetic_order_of_its_ground_state": "antiferromagnetic", "caution": "Some of these results are doubtful; see the notes after them.", "values": {"Debye temperature": 726}, "minus_measured": {"Debye temperature": 18}, "vCPU_hours": 26, "longest_run": "HSEsol relaxation in a fixed cell for the elastic constants (28 atoms, 32 k-points, spin-polarised, 8 steps): 43 min on 16 vCPUs (Intel Xeon)", "notes_on_the_results": {"notes": ["The DFT code strained the relaxed crystal in HSEsol. Its stresses aren't corrected for its coarse k-mesh, since r²SCAN may not hold this insulator's state."]}}, {"method": "PBE0, from the polycrystal's moduli", "program": "dft", "structure_from": "PBE0", "calculation": "small strains in a hybrid", "magnetic_order_of_its_ground_state": "antiferromagnetic", "notes": ["The DFT code strained the relaxed crystal in PBE0. Its stresses aren't corrected for its coarse k-mesh, since r²SCAN may not hold this insulator's state."], "values": {"Debye temperature": 716}, "minus_measured": {"Debye temperature": 8}, "vCPU_hours": 3.4, "longest_run": "PBE0 relaxation in a fixed cell for the elastic constants (28 atoms, 32 k-points, spin-polarised, 6 steps): 4.3 min on 16 vCPUs (Intel Xeon)"}, {"method": "r²SCAN0, from the polycrystal's moduli", "program": "dft", "structure_from": "r²SCAN0", "calculation": "small strains in a hybrid", "magnetic_order_of_its_ground_state": "antiferromagnetic, undecided", "caution": "Some of these results are doubtful; see the notes after them.", "values": {"Debye temperature": 745}, "minus_measured": {"Debye temperature": 37}, "vCPU_hours": 2.8, "longest_run": "r²SCAN0 relaxation in a fixed cell for the elastic constants (28 atoms, 32 k-points, spin-polarised, 6 steps): 3.7 min on 16 vCPUs (Intel Xeon)", "notes_on_the_results": {"notes": ["The DFT code strained the relaxed crystal in r²SCAN0. Its stresses aren't corrected for its coarse k-mesh, since r²SCAN may not hold this insulator's state."]}}, {"method": "r²SCANh, from the polycrystal's moduli", "program": "dft", "structure_from": "r²SCANh", "calculation": "small strains in a hybrid", "magnetic_order_of_its_ground_state": "antiferromagnetic", "notes": ["The DFT code strained the relaxed crystal in r²SCANh. Its stresses aren't corrected for its coarse k-mesh, since r²SCAN may not hold this insulator's state."], "values": {"Debye temperature": 725}, "minus_measured": {"Debye temperature": 17}, "vCPU_hours": 1.7, "longest_run": "r²SCANh relaxation in a fixed cell for the elastic constants (28 atoms, 32 k-points, spin-polarised, 6 steps): 2.0 min on 16 vCPUs (Intel Xeon)"}]}}